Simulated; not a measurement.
{"formula": "BiSI", "space_group": "Pnma", "property": "formation and cohesive energy", "units": {"formation energy": "eV per atom", "cohesive energy": "eV per atom"}, "notes": ["A measured enthalpy of formation is usually for about 298 K, and from the elements in their standard states. It includes zero-point motion and the heat that the compound and its elements take up from 0 K, which a calculated formation energy leaves out.", "The measured volume is a single paper's, mostly at room temperature, and other papers' can differ from it by 1 or 2%.", "The starting structure is a measured one from the Crystallography Open Database, with 12 atoms in the primitive cell.", "A method without structure_from relaxed the crystal itself. Its time sums all of its runs on this crystal, with any search of magnetic orders. A method with structure_from starts from that ground state, whose runs its time leaves out, and so does one with relaxed_again_from, which then relaxes the crystal by its own method. Runs on elements and free atoms, which many crystals share, are mostly left out too. Machines differ, so like runs' times can differ severalfold. K-points are counted before symmetry."], "caution": "Some of these results are doubtful; see the notes after them.", "measured": [{"quantity": "enthalpy of formation", "value": -0.42, "conditions": "at 298 K, by electromotive force measurements, taken here to be of the form with space group Pnma", "source": "Qurbanov et al., Condensed Matter and Interphases, 2026"}, {"quantity": "cohesive energy", "value": 2.46, "conditions": "as an enthalpy, which we made from the first enthalpy of formation above and the elements' measured enthalpies of atomisation at 298 K", "source": "for the elements, Li, A Compendium of Geochemistry, 2000, Table I-2, mostly from the NBS tables of 1982; Cox et al., CODATA Key Values for Thermodynamics, 1989", "remark": "Vibrations, and the free atoms' spin–orbit coupling, usually put such a value below the cohesive energy that is calculated without them, most of all with light or with heavy elements."}], "calculated": {"the local density approximation": [{"method": "LDA", "program": "our DFT code", "notes": ["Its PAW files were made for PBE, and in tests two programs' LDA formation energies typically differed by 0.01 eV per atom, and by 0.02 in oxides."], "values": {"formation energy": -0.434}, "minus_measured": {"formation energy": -0.014}, "volume_above_measured_percent": -3.8, "vCPU_hours": 0.23, "longest_run": "Our DFT code, LDA single point with band energies (12 atoms, 36 k-points, bands at 68 k-points): 34 s on 4 vCPUs (Intel Xeon)"}], "GGAs": [{"method": "BLYP", "program": "our DFT code", "caution": "Some of these results are doubtful; see the notes after them.", "values": {"formation energy": -0.4}, "minus_measured": {"formation energy": 0.02}, "volume_above_measured_percent": 71.8, "vCPU_hours": 0.29, "longest_run": "Our DFT code, BLYP relaxation (12 atoms, 36 k-points, 14 steps): 43 s on 4 vCPUs (AMD EPYC)"}, {"method": "PBE", "program": "VASP 6.6.1", "caution": "Some of these results are doubtful; see the notes after them.", "values": {"formation energy": -0.408}, "minus_measured": {"formation energy": 0.012}, "volume_above_measured_percent": 18.6}, {"method": "PBE", "program": "our DFT code", "caution": "Some of these results are doubtful; see the notes after them.", "values": {"formation energy": -0.416}, "minus_measured": {"formation energy": 0.004}, "volume_above_measured_percent": 18.6, "vCPU_hours": 0.25, "longest_run": "Our DFT code, PBE single point with band energies (12 atoms, 30 k-points, bands at 54 k-points): 40 s on 4 vCPUs (Intel Xeon)"}, {"method": "PBEsol", "program": "our DFT code", "values": {"formation energy": -0.431}, "minus_measured": {"formation energy": -0.011}, "volume_above_measured_percent": 1.0, "vCPU_hours": 0.27, "longest_run": "Our DFT code, PBEsol single point with band energies (12 atoms, 36 k-points, bands at 69 k-points): 38 s on 4 vCPUs (Intel Xeon)"}, {"method": "PBEsol", "program": "VASP 6.6.1", "values": {"formation energy": -0.422}, "minus_measured": {"formation energy": -0.002}, "volume_above_measured_percent": 1.3}, {"method": "revPBE", "program": "our DFT code", "caution": "Some of these results are doubtful; see the notes after them.", "values": {"formation energy": -0.399}, "minus_measured": {"formation energy": 0.021}, "volume_above_measured_percent": 77.6, "vCPU_hours": 0.33, "longest_run": "Our DFT code, revPBE relaxation (12 atoms, 36 k-points, 16 steps): 42 s on 4 vCPUs (AMD EPYC)"}, {"method": "RPBE", "program": "our DFT code", "caution": "Some of these results are doubtful; see the notes after them.", "values": {"formation energy": -0.406}, "minus_measured": {"formation energy": 0.014}, "volume_above_measured_percent": 68.4, "vCPU_hours": 0.31, "longest_run": "Our DFT code, RPBE single point with band energies (12 atoms, 20 k-points, bands at 36 k-points): 41 s on 4 vCPUs (Intel Xeon)"}], "GGAs with dispersion forces": [{"method": "BEEF-vdW", "program": "VASP 6.6.1", "values": {"formation energy": -0.433}, "minus_measured": {"formation energy": -0.013}, "volume_above_measured_percent": 20.4}, {"method": "optB86b-vdW", "program": "VASP 6.6.1", "values": {"formation energy": -0.452}, "minus_measured": {"formation energy": -0.032}, "volume_above_measured_percent": 3.4}, {"method": "optB88-vdW", "program": "VASP 6.6.1", "values": {"formation energy": -0.457}, "minus_measured": {"formation energy": -0.037}, "volume_above_measured_percent": 6.7}, {"method": "PBE+D3", "program": "our DFT code", "values": {"formation energy": -0.459}, "minus_measured": {"formation energy": -0.039}, "volume_above_measured_percent": 0.8, "vCPU_hours": 0.25, "longest_run": "Our DFT code, PBE+D3 single point with band energies (12 atoms, 36 k-points, bands at 38 k-points): 25 s on 4 vCPUs (Intel Xeon)"}, {"method": "rev-vdW-DF2", "program": "VASP 6.6.1", "values": {"formation energy": -0.449}, "minus_measured": {"formation energy": -0.029}, "volume_above_measured_percent": 4.0}, {"method": "revPBE+D3", "program": "our DFT code", "values": {"formation energy": -0.491}, "minus_measured": {"formation energy": -0.071}, "volume_above_measured_percent": -2.7, "vCPU_hours": 0.23, "longest_run": "Our DFT code, revPBE+D3 single point with band energies (12 atoms, 36 k-points, bands at 57 k-points): 35 s on 4 vCPUs (Intel Xeon)"}, {"method": "rVV10", "program": "VASP 6.6.1", "values": {"formation energy": -0.441}, "minus_measured": {"formation energy": -0.021}, "volume_above_measured_percent": 7.8}, {"method": "vdW-DF-cx", "program": "VASP 6.6.1", "values": {"formation energy": -0.451}, "minus_measured": {"formation energy": -0.031}, "volume_above_measured_percent": 0.5}, {"method": "vdW-DF2", "program": "VASP 6.6.1", "values": {"formation energy": -0.444}, "minus_measured": {"formation energy": -0.024}, "volume_above_measured_percent": 21.8}, {"method": "vdW-DF3-opt2", "program": "VASP 6.6.1", "values": {"formation energy": -0.45}, "minus_measured": {"formation energy": -0.03}, "volume_above_measured_percent": 2.7}], "meta-GGAs": [{"method": "LAK", "program": "VASP 6.6.1", "values": {"formation energy": -0.436}, "minus_measured": {"formation energy": -0.016}, "volume_above_measured_percent": 17.1}, {"method": "MS2", "program": "VASP 6.6.1", "values": {"formation energy": -0.412}, "minus_measured": {"formation energy": 0.008}, "volume_above_measured_percent": 7.7}, {"method": "OFR2", "program": "VASP 6.6.1", "notes": ["In our tests this functional took one or more elements, which it isn't run on, to energies that seem too low by over 0.1 eV per atom. A compound could do the same."], "values": {"formation energy": -0.46}, "minus_measured": {"formation energy": -0.04}, "volume_above_measured_percent": 4.0}, {"method": "revTPSS", "program": "VASP 6.6.1", "notes": ["In our tests this functional took one or more elements, which it isn't run on, to energies that seem too low by over 0.1 eV per atom. A compound could do the same."], "values": {"formation energy": -0.457}, "minus_measured": {"formation energy": -0.037}, "volume_above_measured_percent": 4.7}, {"method": "r²SCAN", "program": "our DFT code", "values": {"formation energy": -0.486, "cohesive energy": 2.65}, "minus_measured": {"formation energy": -0.066, "cohesive energy": 0.19}, "volume_above_measured_percent": 10.6, "vCPU_hours": 0.35, "longest_run": "Our DFT code, r²SCAN relaxation (12 atoms, 36 k-points, 9 steps): 53 s on 4 vCPUs (Intel Xeon)"}, {"method": "r²SCAN", "program": "VASP 6.6.1", "values": {"formation energy": -0.485, "cohesive energy": 2.63}, "minus_measured": {"formation energy": -0.065, "cohesive energy": 0.17}, "volume_above_measured_percent": 10.7}, {"method": "r²SCAN", "program": "ABINIT 10.8.3", "values": {"formation energy": -0.491}, "minus_measured": {"formation energy": -0.071}, "volume_above_measured_percent": 10.8}, {"method": "r²SCAN+D3", "program": "our DFT code", "values": {"formation energy": -0.499}, "minus_measured": {"formation energy": -0.079}, "volume_above_measured_percent": 4.8, "vCPU_hours": 0.36, "longest_run": "Our DFT code, r²SCAN+D3 relaxation (12 atoms, 36 k-points, 8 steps): 31 s on 4 vCPUs (Intel Xeon)"}, {"method": "r²SCAN+D4", "program": "our DFT code", "values": {"formation energy": -0.499}, "minus_measured": {"formation energy": -0.079}, "volume_above_measured_percent": 6.2, "vCPU_hours": 0.36, "longest_run": "Our DFT code, r²SCAN+D4 relaxation (12 atoms, 36 k-points, 8 steps): 27 s on 4 vCPUs (Intel Xeon)"}, {"method": "r²SCAN+rVV10", "program": "our DFT code", "values": {"formation energy": -0.502, "cohesive energy": 2.86}, "minus_measured": {"formation energy": -0.082, "cohesive energy": 0.4}, "volume_above_measured_percent": 4.3, "vCPU_hours": 0.32, "longest_run": "Our DFT code, r²SCAN+rVV10 relaxation (12 atoms, 16 k-points, 7 steps): 23 s on 4 vCPUs (AMD EPYC)"}, {"method": "r²SCAN-L", "program": "VASP 6.6.1", "notes": ["In our tests this functional took one or more elements, which it isn't run on, to energies that seem too low by over 0.1 eV per atom. A compound could do the same."], "values": {"formation energy": -0.499}, "minus_measured": {"formation energy": -0.079}, "volume_above_measured_percent": 10.1}, {"method": "SCAN", "program": "VASP 6.6.1", "values": {"formation energy": -0.362}, "minus_measured": {"formation energy": 0.058}, "volume_above_measured_percent": 8.4}, {"method": "r²SCAN+rVV10, corrected for spin–orbit coupling", "program": "our DFT code", "structure_from": "r²SCAN+rVV10", "spin_orbit_shift_from": {"formation energy": "r²SCAN+rVV10+SOC in our DFT code"}, "values": {"formation energy": -0.401}, "minus_measured": {"formation energy": 0.019}, "vCPU_hours": 0.14, "longest_run": "Our DFT code, r²SCAN+rVV10+SOC single point with band energies (12 atoms, 16 k-points, with a search for the band edges over many further k-points): 16 s on 16 vCPUs (AMD EPYC)"}, {"method": "r²SCAN, corrected for spin–orbit coupling", "program": "our DFT code", "structure_from": "r²SCAN", "spin_orbit_shift_from": {"formation energy": "r²SCAN+SOC in our DFT code"}, "values": {"formation energy": -0.383}, "minus_measured": {"formation energy": 0.037}, "vCPU_hours": 0.16, "longest_run": "Our DFT code, r²SCAN+SOC single point with band energies (12 atoms, 16 k-points, bands at 18 k-points): 24 s on 16 vCPUs (Intel Xeon)"}], "hybrid functionals": [{"method": "B3LYP", "program": "our DFT code", "caution": "Some of these results are doubtful; see the notes after them.", "values": {"formation energy": -0.418}, "minus_measured": {"formation energy": 0.002}, "volume_above_measured_percent": 43.1, "vCPU_hours": 1.1, "longest_run": "Our DFT code, B3LYP relaxation (12 atoms, 20 k-points, 10 steps): 89 s on 16 vCPUs (AMD EPYC)"}, {"method": "HSE06", "program": "our DFT code", "values": {"formation energy": -0.437}, "minus_measured": {"formation energy": -0.017}, "volume_above_measured_percent": 14.0, "vCPU_hours": 0.86, "longest_run": "Our DFT code, HSE06 relaxation (12 atoms, 20 k-points, 8 steps): 68 s on 16 vCPUs (AMD EPYC)"}, {"method": "HSE06", "program": "VASP 6.6.1", "values": {"formation energy": -0.429}, "minus_measured": {"formation energy": -0.009}, "volume_above_measured_percent": 11.8}, {"method": "HSE06+D3", "program": "our DFT code", "values": {"formation energy": -0.481}, "minus_measured": {"formation energy": -0.061}, "volume_above_measured_percent": -3.4, "vCPU_hours": 0.75, "longest_run": "Our DFT code, HSE06+D3 relaxation (12 atoms, 20 k-points, 8 steps): 53 s on 16 vCPUs (AMD EPYC)"}, {"method": "HSEsol", "program": "our DFT code", "values": {"formation energy": -0.45}, "minus_measured": {"formation energy": -0.03}, "volume_above_measured_percent": 2.4, "vCPU_hours": 2.9, "longest_run": "Our DFT code, HSEsol relaxation (12 atoms, 20 k-points, 9 steps): 8.3 min on 16 vCPUs (AMD EPYC)"}, {"method": "PBE0", "program": "our DFT code", "caution": "Some of these results are doubtful; see the notes after them.", "values": {"formation energy": -0.445}, "minus_measured": {"formation energy": -0.025}, "volume_above_measured_percent": 13.2, "vCPU_hours": 0.84, "longest_run": "Our DFT code, PBE0 relaxation (12 atoms, 20 k-points, 8 steps): 70 s on 16 vCPUs (AMD EPYC)"}, {"method": "r²SCAN0", "program": "our DFT code", "values": {"formation energy": -0.475}, "minus_measured": {"formation energy": -0.055}, "volume_above_measured_percent": 9.5, "vCPU_hours": 0.86, "longest_run": "Our DFT code, r²SCAN0 relaxation (12 atoms, 20 k-points, 6 steps): 54 s on 16 vCPUs (AMD EPYC)"}, {"method": "r²SCANh", "program": "our DFT code", "values": {"formation energy": -0.484}, "minus_measured": {"formation energy": -0.064}, "volume_above_measured_percent": 10.2, "vCPU_hours": 0.82, "longest_run": "Our DFT code, r²SCANh relaxation (12 atoms, 20 k-points, 5 steps): 67 s on 16 vCPUs (AMD EPYC)"}, {"method": "HSE06, corrected for spin–orbit coupling", "program": "our DFT code", "structure_from": "HSE06", "spin_orbit_shift_from": {"formation energy": "r²SCAN+SOC in our DFT code"}, "caution": "Some of these results are doubtful; see the notes after them.", "values": {"formation energy": -0.333}, "minus_measured": {"formation energy": 0.087}, "vCPU_hours": 0.61, "longest_run": "Our DFT code, HSE06+SOC single point with band energies (12 atoms, 8 k-points, bands at 4 k-points): 1.9 min on 16 vCPUs (AMD EPYC)"}]}, "without_a_value": [{"methods": ["AM05 in VASP"], "why": "It ran, and gave no value of this that we count. Its report says: Elemental S couldn't be calculated in AM05, so there is no formation energy."}], "notes_on_the_results": {"notes_on_several_methods": [{"methods": ["BLYP", "PBE", "revPBE", "RPBE", "B3LYP", "HSE06 in our DFT code", "PBE0", "HSE06, corrected for spin–orbit coupling"], "note": "Its relaxation moved far from the starting structure, so its bonding may differ from the real crystal's."}, {"methods": ["BLYP", "revPBE", "RPBE", "B3LYP"], "note": "Its layers, chains or molecules are all but unbound in this functional, so its volume probably depends on where the relaxation stopped."}]}}